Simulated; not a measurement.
{"formula": "PbS", "space_group": "Fm-3m", "property": "thermal conductivity of the lattice", "units": {"thermal conductivity of the lattice": "W/(m K)"}, "notes": ["Defects scatter too, so a real sample's value tends to lie below a perfect crystal's.", "The starting structure is a measured one from the Crystallography Open Database, with 2 atoms in the primitive cell.", "A method without structure_from relaxed the crystal itself. Its time sums all of its runs on this crystal, with any search of magnetic orders. A method with structure_from starts from that ground state, whose runs its time leaves out, and so does one with relaxed_again_from, which then relaxes the crystal by its own method. Runs on elements and free atoms, which many crystals share, are mostly left out too. Machines differ, so like runs' times can differ severalfold. K-points are counted before symmetry."], "measured": [{"quantity": "thermal conductivity of the lattice", "value": 2.48, "conditions": "at 300 K, by steady-state heat flow, on a piece of natural galena", "source": "Popov et al., Condensed Matter and Interphases, 2020"}], "calculated": {"other methods": [{"method": "Slack's formula on r²SCAN's elastic constants, at 300 K", "program": "dft", "structure_from": "r²SCAN", "calculation": "Christoffel's equation for sound", "notes": ["This is Slack's formula, with a Grüneisen parameter that is only guessed from Poisson's ratio. No scattering of phonons was calculated, and it is often over twofold off."], "values": {"thermal conductivity of the lattice": 10.7}, "minus_measured": {"thermal conductivity of the lattice": 8.2}, "vCPU_hours": 0.0078, "longest_run": "r²SCAN relaxation in a fixed cell for the elastic constants (2 atoms, 7×7×7 k-mesh, 1 step): 4 s on 4 vCPUs (Intel Xeon)"}]}}